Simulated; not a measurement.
{"formula": "SrAl2O4", "space_group": "P2_1", "property": "formation and cohesive energy", "units": {"formation energy": "eV per atom", "cohesive energy": "eV per atom"}, "notes": ["A measured enthalpy of formation is usually for about 298 K, and from the elements in their standard states. It includes zero-point motion and the heat that the compound and its elements take up from 0 K, which a calculated formation energy leaves out.", "The measured volume is a single paper's, mostly at room temperature, and other papers' can differ from it by 1 or 2%.", "The starting structure is a measured one from the Crystallography Open Database, with 28 atoms in the primitive cell.", "A method without structure_from relaxed the crystal itself. Its time sums all of its runs on this crystal, with any search of magnetic orders. A method with structure_from starts from that ground state, whose runs its time leaves out, and so does one with relaxed_again_from, which then relaxes the crystal by its own method. Runs on elements and free atoms, which many crystals share, are mostly left out too. Machines differ, so like runs' times can differ severalfold. K-points are counted before symmetry."], "measured": [{"quantity": "enthalpy of formation", "value": -3.442, "conditions": "at room temperature, taken here to be of the form with space group P2_1", "source": "quoted by Friedrich et al., arXiv:1811.08952, 2018"}, {"quantity": "cohesive energy", "value": 6.13, "conditions": "as an enthalpy, which we made from the first enthalpy of formation above and the elements' measured enthalpies of atomisation at 298 K", "source": "for the elements, McBride et al., NASA Glenn Coefficients for Calculating Thermodynamic Properties of Individual Species, 2002; Cox et al., CODATA Key Values for Thermodynamics, 1989", "remark": "Vibrations, and the free atoms' spin–orbit coupling, usually put such a value below the cohesive energy that is calculated without them, most of all with light or with heavy elements."}], "calculated": {"the local density approximation": [{"method": "LDA", "program": "our DFT code", "notes": ["Its PAW files were made for PBE, and in tests two programs' LDA formation energies typically differed by 0.01 eV per atom, and by 0.02 in oxides."], "values": {"formation energy": -3.368}, "minus_measured": {"formation energy": 0.074}, "volume_above_measured_percent": -4.3, "vCPU_hours": 0.38, "longest_run": "Our DFT code, LDA single point with band energies (28 atoms, 36 k-points, bands at 66 k-points): 42 s on 16 vCPUs (Intel Xeon)"}], "GGAs": [{"method": "BLYP", "program": "our DFT code", "values": {"formation energy": -3.298}, "minus_measured": {"formation energy": 0.144}, "volume_above_measured_percent": 5.8, "vCPU_hours": 0.29, "longest_run": "Our DFT code, BLYP single point (28 atoms, 108 k-points): 26 s on 16 vCPUs (Intel Xeon)"}, {"method": "PBE", "program": "VASP 6.6.1", "values": {"formation energy": -3.041}, "minus_measured": {"formation energy": 0.401}, "volume_above_measured_percent": 3.3}, {"method": "PBE", "program": "our DFT code", "values": {"formation energy": -3.036}, "minus_measured": {"formation energy": 0.406}, "volume_above_measured_percent": 3.1, "vCPU_hours": 0.3, "longest_run": "Our DFT code, PBE relaxation (28 atoms, 24 k-points, 6 steps): 24 s on 16 vCPUs (AMD EPYC)"}, {"method": "PBEsol", "program": "our DFT code", "values": {"formation energy": -3.083}, "minus_measured": {"formation energy": 0.359}, "volume_above_measured_percent": -0.6, "vCPU_hours": 0.26, "longest_run": "Our DFT code, PBEsol single point with band energies (28 atoms, 24 k-points, bands at 20 k-points): 20 s on 4 vCPUs (AMD EPYC)"}, {"method": "PBEsol", "program": "VASP 6.6.1", "values": {"formation energy": -3.093}, "minus_measured": {"formation energy": 0.349}, "volume_above_measured_percent": -0.4}, {"method": "revPBE", "program": "our DFT code", "values": {"formation energy": -2.896}, "minus_measured": {"formation energy": 0.546}, "volume_above_measured_percent": 5.9, "vCPU_hours": 0.25, "longest_run": "Our DFT code, revPBE single point with band energies (28 atoms, 24 k-points, bands at 20 k-points): 21 s on 4 vCPUs (AMD EPYC)", "notes_on_the_results": {"notes": ["Its formation energy is from fcc Sr (space group Fm-3m, ferromagnetic in revPBE, unlike the real metal), fcc Al (space group Fm-3m) and O₂ molecules."]}}, {"method": "RPBE", "program": "our DFT code", "values": {"formation energy": -2.885}, "minus_measured": {"formation energy": 0.557}, "volume_above_measured_percent": 6.8, "vCPU_hours": 0.45, "longest_run": "Our DFT code, RPBE single point with band energies (28 atoms, 24 k-points, bands at 67 k-points): 57 s on 16 vCPUs (Intel Xeon)", "notes_on_the_results": {"notes": ["Its formation energy is from fcc Sr (space group Fm-3m, ferromagnetic in RPBE, unlike the real metal), fcc Al (space group Fm-3m) and O₂ molecules."]}}], "GGAs with dispersion forces": [{"method": "BEEF-vdW", "program": "VASP 6.6.1", "values": {"formation energy": -3.118}, "minus_measured": {"formation energy": 0.324}, "volume_above_measured_percent": 4.3}, {"method": "optB86b-vdW", "program": "VASP 6.6.1", "values": {"formation energy": -3.23}, "minus_measured": {"formation energy": 0.212}, "volume_above_measured_percent": 0.2}, {"method": "optB88-vdW", "program": "VASP 6.6.1", "values": {"formation energy": -3.358}, "minus_measured": {"formation energy": 0.084}, "volume_above_measured_percent": 1.0}, {"method": "PBE+D3", "program": "our DFT code", "values": {"formation energy": -3.089}, "minus_measured": {"formation energy": 0.353}, "volume_above_measured_percent": 0.4, "vCPU_hours": 0.34, "longest_run": "Our DFT code, PBE+D3 single point with band energies (28 atoms, 24 k-points, bands at 66 k-points): 30 s on 16 vCPUs (Intel Xeon)"}, {"method": "rev-vdW-DF2", "program": "VASP 6.6.1", "values": {"formation energy": -3.227}, "minus_measured": {"formation energy": 0.215}, "volume_above_measured_percent": 0.7}, {"method": "revPBE+D3", "program": "our DFT code", "values": {"formation energy": -2.996}, "minus_measured": {"formation energy": 0.446}, "volume_above_measured_percent": 0.4, "vCPU_hours": 0.28, "longest_run": "Our DFT code, revPBE+D3 single point (28 atoms, 108 k-points): 26 s on 16 vCPUs (AMD EPYC)"}, {"method": "rVV10", "program": "VASP 6.6.1", "values": {"formation energy": -3.252}, "minus_measured": {"formation energy": 0.19}, "volume_above_measured_percent": 2.5}, {"method": "vdW-DF-cx", "program": "VASP 6.6.1", "values": {"formation energy": -3.157}, "minus_measured": {"formation energy": 0.285}, "volume_above_measured_percent": 0.0}, {"method": "vdW-DF2", "program": "VASP 6.6.1", "values": {"formation energy": -3.476}, "minus_measured": {"formation energy": -0.034}, "volume_above_measured_percent": 6.0}, {"method": "vdW-DF3-opt2", "program": "VASP 6.6.1", "values": {"formation energy": -3.256}, "minus_measured": {"formation energy": 0.186}, "volume_above_measured_percent": 0.1}], "meta-GGAs": [{"method": "LAK", "program": "VASP 6.6.1", "values": {"formation energy": -3.327}, "minus_measured": {"formation energy": 0.115}, "volume_above_measured_percent": 1.4}, {"method": "MS2", "program": "VASP 6.6.1", "values": {"formation energy": -3.142}, "minus_measured": {"formation energy": 0.3}, "volume_above_measured_percent": -0.4}, {"method": "revTPSS", "program": "VASP 6.6.1", "notes": ["In our tests this functional took one or more elements, which it isn't run on, to energies that seem too low by over 0.1 eV per atom. A compound could do the same."], "values": {"formation energy": -3.076}, "minus_measured": {"formation energy": 0.366}, "volume_above_measured_percent": 0.9}, {"method": "r²SCAN", "program": "our DFT code", "values": {"formation energy": -3.323, "cohesive energy": 6.23}, "minus_measured": {"formation energy": 0.119, "cohesive energy": 0.1}, "volume_above_measured_percent": -0.1, "vCPU_hours": 0.39, "longest_run": "Our DFT code, r²SCAN single point (28 atoms, 24 k-points, spin-polarised): 93 s on 4 vCPUs (AMD EPYC 7R43)", "notes_on_the_results": {"notes": ["Its formation energy is from fcc Sr (space group Fm-3m, ferromagnetic in r²SCAN, unlike the real metal; the moments lower it by about 8 meV per atom), fcc Al (space group Fm-3m) and O₂ molecules."]}}, {"method": "r²SCAN", "program": "VASP 6.6.1", "values": {"formation energy": -3.338, "cohesive energy": 6.23}, "minus_measured": {"formation energy": 0.104, "cohesive energy": 0.1}, "volume_above_measured_percent": -0.1, "notes_on_the_results": {"notes": ["Its formation energy is from fcc Sr (space group Fm-3m, ferromagnetic in r²SCAN, unlike the real metal; the moments lower it by about 8 meV per atom), fcc Al (space group Fm-3m) and O₂ molecules."]}}, {"method": "r²SCAN", "program": "ABINIT 10.8.3", "notes": ["With this program's PAW files, the formation energies of some oxides, nitrides and fluorides lay 0.04 to 0.07 eV per atom from another program's in tests."], "values": {"formation energy": -3.313}, "minus_measured": {"formation energy": 0.129}, "volume_above_measured_percent": -0.1, "notes_on_the_results": {"notes": ["Its formation energy is from fcc Sr (space group Fm-3m, ferromagnetic in r²SCAN, unlike the real metal; the moments lower it by about 8 meV per atom), fcc Al (space group Fm-3m) and O₂ molecules."]}}, {"method": "r²SCAN+D3", "program": "our DFT code", "values": {"formation energy": -3.351}, "minus_measured": {"formation energy": 0.091}, "volume_above_measured_percent": -1.3, "vCPU_hours": 0.32, "longest_run": "Our DFT code, r²SCAN+D3 single point with band energies (28 atoms, 24 k-points, bands at 66 k-points): 19 s on 16 vCPUs (AMD EPYC)", "notes_on_the_results": {"notes": ["Its formation energy is from fcc Sr (space group Fm-3m, ferromagnetic in r²SCAN+D3, unlike the real metal; the moments lower it by about 8 meV per atom), fcc Al (space group Fm-3m) and O₂ molecules."]}}, {"method": "r²SCAN+D4", "program": "our DFT code", "values": {"formation energy": -3.352}, "minus_measured": {"formation energy": 0.09}, "volume_above_measured_percent": -1.0, "vCPU_hours": 0.37, "longest_run": "Our DFT code, r²SCAN+D4 single point with band energies (28 atoms, 24 k-points, bands at 66 k-points): 34 s on 16 vCPUs (AMD EPYC)", "notes_on_the_results": {"notes": ["Its formation energy is from fcc Sr (space group Fm-3m, ferromagnetic in r²SCAN+D4, unlike the real metal; the moments lower it by about 8 meV per atom), fcc Al (space group Fm-3m) and O₂ molecules."]}}, {"method": "r²SCAN+rVV10", "program": "our DFT code", "values": {"formation energy": -3.359, "cohesive energy": 6.33}, "minus_measured": {"formation energy": 0.083, "cohesive energy": 0.2}, "volume_above_measured_percent": -1.3, "vCPU_hours": 0.26, "longest_run": "Our DFT code, r²SCAN+rVV10 single point (28 atoms, 108 k-points): 38 s on 4 vCPUs (Intel Xeon 6975P-C)", "notes_on_the_results": {"notes": ["Its formation energy is from fcc Sr (space group Fm-3m, ferromagnetic in r²SCAN+rVV10, unlike the real metal; the moments lower it by about 8 meV per atom), fcc Al (space group Fm-3m) and O₂ molecules."]}}, {"method": "SCAN", "program": "VASP 6.6.1", "values": {"formation energy": -3.357}, "minus_measured": {"formation energy": 0.085}, "volume_above_measured_percent": -1.0, "notes_on_the_results": {"notes": ["Its formation energy is from fcc Sr (space group Fm-3m, ferromagnetic in SCAN, unlike the real metal), fcc Al (space group Fm-3m) and O₂ molecules."]}}], "hybrid functionals": [{"method": "B3LYP", "program": "our DFT code", "values": {"formation energy": -3.449}, "minus_measured": {"formation energy": -0.007}, "volume_above_measured_percent": 2.7, "vCPU_hours": 0.84, "longest_run": "Our DFT code, r²SCAN single point (28 atoms, 24 k-points, spin-polarised): 93 s on 4 vCPUs (AMD EPYC 7R43)"}, {"method": "HSE06", "program": "our DFT code", "values": {"formation energy": -3.167}, "minus_measured": {"formation energy": 0.275}, "volume_above_measured_percent": 0.4, "vCPU_hours": 0.74, "H100_GPU_hours": 0.00092, "longest_run": "Our DFT code, r²SCAN single point (28 atoms, 24 k-points, spin-polarised): 93 s on 4 vCPUs (AMD EPYC 7R43)", "notes_on_the_results": {"notes": ["Its formation energy is from fcc Sr (space group Fm-3m, ferromagnetic in the lowest state that our search found in HSE06, unlike the real metal; the moments lower it by about 5 meV per atom), fcc Al (space group Fm-3m) and O₂ molecules."]}}, {"method": "HSE06", "program": "VASP 6.6.1", "values": {"formation energy": -3.166}, "minus_measured": {"formation energy": 0.276}, "volume_above_measured_percent": 0.4}, {"method": "HSE06+D3", "program": "our DFT code", "values": {"formation energy": -3.223}, "minus_measured": {"formation energy": 0.219}, "volume_above_measured_percent": -2.9, "vCPU_hours": 0.84, "longest_run": "Our DFT code, HSE06+D3 relaxation (28 atoms, 12 k-points, 5 steps): 72 s on 16 vCPUs (Intel Xeon)", "notes_on_the_results": {"notes": ["Its formation energy is from fcc Sr (space group Fm-3m, ferromagnetic in the lowest state that our search found in HSE06+D3, unlike the real metal; the moments lower it by about 5 meV per atom), fcc Al (space group Fm-3m) and O₂ molecules."]}}, {"method": "HSEsol", "program": "our DFT code", "values": {"formation energy": -3.231}, "minus_measured": {"formation energy": 0.211}, "volume_above_measured_percent": -2.2, "vCPU_hours": 2.4, "longest_run": "Our DFT code, HSEsol relaxation (28 atoms, 12 k-points, 5 steps): 5.2 min on 16 vCPUs (Intel Xeon)", "notes_on_the_results": {"notes": ["Its formation energy is from fcc Sr (space group Fm-3m, ferromagnetic in the lowest state that our search found in HSEsol, unlike the real metal), fcc Al (space group Fm-3m) and O₂ molecules."]}}, {"method": "PBE0", "program": "our DFT code", "values": {"formation energy": -3.187}, "minus_measured": {"formation energy": 0.255}, "volume_above_measured_percent": 0.2, "vCPU_hours": 0.78, "longest_run": "Our DFT code, r²SCAN single point (28 atoms, 24 k-points, spin-polarised): 93 s on 4 vCPUs (AMD EPYC 7R43)"}, {"method": "r²SCAN0", "program": "our DFT code", "values": {"formation energy": -3.377}, "minus_measured": {"formation energy": 0.065}, "volume_above_measured_percent": -1.5, "vCPU_hours": 0.83, "longest_run": "Our DFT code, r²SCAN single point (28 atoms, 24 k-points, spin-polarised): 93 s on 4 vCPUs (AMD EPYC 7R43)", "notes_on_the_results": {"notes": ["Its formation energy is from fcc Sr (space group Fm-3m, ferromagnetic in the lowest state that our search found in r²SCAN0, unlike the real metal), fcc Al (space group Fm-3m) and O₂ molecules."]}}, {"method": "r²SCANh", "program": "our DFT code", "values": {"formation energy": -3.345}, "minus_measured": {"formation energy": 0.097}, "volume_above_measured_percent": -0.7, "vCPU_hours": 0.71, "longest_run": "Our DFT code, r²SCAN single point (28 atoms, 24 k-points, spin-polarised): 93 s on 4 vCPUs (AMD EPYC 7R43)", "notes_on_the_results": {"notes": ["Its formation energy is from fcc Sr (space group Fm-3m, ferromagnetic in the lowest state that our search found in r²SCANh, unlike the real metal; the moments lower it by about 15 meV per atom), fcc Al (space group Fm-3m) and O₂ molecules."]}}]}, "without_a_value": [{"methods": ["AM05 in VASP"], "why": "It ran, and gave no value of this that we count. Its report says: Elemental O couldn't be calculated in AM05, so there is no formation energy."}, {"methods": ["r²SCAN-L in VASP"], "why": "Our set-up doesn't run it."}, {"methods": ["OFR2 in VASP"], "why": "Our set-up doesn't run it."}]}